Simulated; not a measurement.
{"formula": "PbSe", "space_group": "Fm-3m", "property": "permittivity and refractive index", "units": {}, "notes": ["A static permittivity can change greatly with temperature where a phonon is soft.", "The starting structure is a measured one from the Crystallography Open Database, with 2 atoms in the primitive cell.", "A method without structure_from relaxed the crystal itself. Its time sums all of its runs on this crystal, with any search of magnetic orders. A method with structure_from starts from that ground state, whose runs its time leaves out, and so does one with relaxed_again_from, which then relaxes the crystal by its own method. Runs on elements and free atoms, which many crystals share, are mostly left out too. Machines differ, so like runs' times can differ severalfold. K-points are counted before symmetry."], "caution": "Some of these results are doubtful; see the notes after them.", "measured": [{"quantity": "static permittivity", "value": 210, "source": "quoted by Weerdenburg et al., The Journal of Physical Chemistry C, 2024"}, {"quantity": "electronic permittivity", "value": 23, "conditions": "from the refractive index", "source": "quoted by Egerton, thesis, 1968"}], "calculated": {"GGAs": [{"method": "BLYP", "program": "dft", "structure_from": "BLYP", "calculation": "the dielectric response", "caution": "Some of these results are doubtful; see the notes after them.", "values": {"electronic permittivity": 17.9}, "minus_measured": {"electronic permittivity": -5.1}, "vCPU_hours": 0.044, "longest_run": "BLYP DFPT Γ-point phonons, permittivity and Born charges with their ground state (2 atoms, 9×9×9 k-mesh, 10×10×10 k-mesh for the field's response in a reduced basis): 26 s on 4 vCPUs (Intel Xeon)", "notes_on_the_results": {"notes": ["In BLYP, whose gaps are usually too narrow, the least direct gap is only 0.69 eV, and spin–orbit coupling is left out, so the index and the figures that follow from it may be far off.", "The static permittivity is too unsure to count as a result.", "A vibration at Γ is imaginary, at 38i cm⁻¹, so in BLYP the crystal would distort, unless zero-point motion or heat holds it."]}}, {"method": "PBE", "program": "dft", "structure_from": "PBE", "calculation": "the dielectric response", "caution": "Some of these results are doubtful; see the notes after them.", "values": {"static permittivity": 370, "electronic permittivity": 20.2}, "minus_measured": {"static permittivity": 160, "electronic permittivity": -2.8}, "vCPU_hours": 0.048, "longest_run": "PBE DFPT Γ-point phonons, permittivity and Born charges with their ground state (2 atoms, 9×9×9 k-mesh, 12×12×12 non-uniform k-mesh for the field's response in a reduced basis): 25 s on 4 vCPUs (Intel Xeon)", "notes_on_the_results": {"notes": ["In PBE, whose gaps are usually too narrow, the least direct gap is only 0.43 eV, and spin–orbit coupling is left out, so the index and the figures that follow from it may be far off."]}}, {"method": "PBEsol, on the structure from r²SCAN+rVV10", "program": "dft", "structure_from": "r²SCAN+rVV10", "calculation": "the electrons' response", "values": {"electronic permittivity": 23.6}, "minus_measured": {"electronic permittivity": 0.6}, "vCPU_hours": 0.021, "longest_run": "PBEsol DFPT permittivity and Born charges with their ground state (2 atoms, 9×9×9 k-mesh, 12×12×12 non-uniform k-mesh for the field's response in a reduced basis): 18 s on 4 vCPUs (Intel Xeon)"}, {"method": "revPBE", "program": "dft", "structure_from": "revPBE", "calculation": "the dielectric response", "caution": "Some of these results are doubtful; see the notes after them.", "values": {"electronic permittivity": 18.5}, "minus_measured": {"electronic permittivity": -4.5}, "vCPU_hours": 0.057, "longest_run": "revPBE DFPT Γ-point phonons, permittivity and Born charges with their ground state (2 atoms, 9×9×9 k-mesh, 12×12×12 k-mesh for the field's response in a reduced basis): 28 s on 4 vCPUs (Intel Xeon)", "notes_on_the_results": {"notes": ["In revPBE, whose gaps are usually too narrow, the least direct gap is only 0.57 eV, and spin–orbit coupling is left out, so the index and the figures that follow from it may be far off.", "The static permittivity is too unsure to count as a result. A polar vibration, at 7 cm⁻¹, is too near zero to tell whether the crystal would distort, since for such a vibration a real frequency under 20 cm⁻¹ can't be told from an imaginary one."]}}, {"method": "RPBE", "program": "dft", "structure_from": "RPBE", "calculation": "the dielectric response", "caution": "Some of these results are doubtful; see the notes after them.", "values": {"electronic permittivity": 18.0}, "minus_measured": {"electronic permittivity": -5.0}, "vCPU_hours": 0.056, "longest_run": "RPBE DFPT Γ-point phonons, permittivity and Born charges with their ground state (2 atoms, 9×9×9 k-mesh, 10×10×10 k-mesh for the field's response in a reduced basis): 27 s on 4 vCPUs (Intel Xeon)", "notes_on_the_results": {"notes": ["In RPBE, whose gaps are usually too narrow, the least direct gap is only 0.63 eV, and spin–orbit coupling is left out, so the index and the figures that follow from it may be far off.", "The static permittivity is too unsure to count as a result. A polar vibration, at 18i cm⁻¹, is too near zero to tell whether the crystal would distort, since for such a vibration a real frequency under 20 cm⁻¹ can't be told from an imaginary one."]}}], "GGAs with dispersion forces": [{"method": "PBE+D3", "program": "dft", "structure_from": "PBE+D3", "calculation": "the dielectric response", "caution": "Some of these results are doubtful; see the notes after them.", "values": {"static permittivity": 146, "electronic permittivity": 21.9}, "minus_measured": {"static permittivity": -64, "electronic permittivity": -1.1}, "vCPU_hours": 0.041, "longest_run": "PBE+D3 DFPT Γ-point phonons, permittivity and Born charges with their ground state (2 atoms, 9×9×9 k-mesh, 12×12×12 non-uniform k-mesh for the field's response in a reduced basis): 22 s on 4 vCPUs (Intel Xeon)", "notes_on_the_results": {"notes": ["In PBE+D3, whose gaps are usually too narrow, the least direct gap is only 0.31 eV, and spin–orbit coupling is left out, so the index and the figures that follow from it may be far off."]}}, {"method": "revPBE+D3", "program": "dft", "structure_from": "revPBE+D3", "calculation": "the dielectric response", "caution": "Some of these results are doubtful; see the notes after them.", "values": {"static permittivity": 118, "electronic permittivity": 21.4}, "minus_measured": {"static permittivity": -92, "electronic permittivity": -1.6}, "vCPU_hours": 0.028, "longest_run": "revPBE+D3 DFPT Γ-point phonons, permittivity and Born charges with their ground state (2 atoms, 9×9×9 k-mesh, 12×12×12 non-uniform k-mesh for the field's response in a reduced basis): 25 s on 4 vCPUs (Intel Xeon)", "notes_on_the_results": {"notes": ["The k-mesh may be coarse for the vibrations. It wasn't refined further, since a small error in their forces would change the static permittivity by under 4%.", "In revPBE+D3, whose gaps are usually too narrow, the least direct gap is only 0.33 eV, and spin–orbit coupling is left out, so the index and the figures that follow from it may be far off."]}}], "meta-GGAs": [{"method": "r²SCAN", "program": "dft", "structure_from": "r²SCAN+rVV10", "calculation": "the dielectric response", "caution": "Some of these results are doubtful; see the notes after them.", "values": {"electronic permittivity": 17.6}, "minus_measured": {"electronic permittivity": -5.4}, "vCPU_hours": 0.23, "longest_run": "r²SCAN DFPT permittivity and Born charges with their ground state (2 atoms, 9×9×9 k-mesh, 12×12×12 non-uniform k-mesh for the field's response in a reduced basis): 42 s on 4 vCPUs (Intel Xeon)", "time_is_shared_with": ["r²SCAN+rVV10"], "notes_on_the_results": {"notes": ["In r²SCAN, whose gaps are usually too narrow, the least direct gap is only 0.57 eV, and spin–orbit coupling is left out, so the index and the figures that follow from it may be far off."]}}, {"method": "r²SCAN", "program": "dft", "structure_from": "r²SCAN", "calculation": "the dielectric response", "caution": "Some of these results are doubtful; see the notes after them.", "values": {"static permittivity": 412, "electronic permittivity": 17.1}, "minus_measured": {"static permittivity": 202, "electronic permittivity": -5.9}, "vCPU_hours": 0.1, "longest_run": "r²SCAN DFPT Γ-point phonons, permittivity and Born charges with their ground state (2 atoms, 9×9×9 k-mesh, 10×10×10 k-mesh for the field's response in a reduced basis): 49 s on 4 vCPUs (Intel Xeon)", "notes_on_the_results": {"notes": ["In r²SCAN, whose gaps are usually too narrow, the least direct gap is only 0.66 eV, and spin–orbit coupling is left out, so the index and the figures that follow from it may be far off."]}}, {"method": "r²SCAN", "program": "dft", "structure_from": "r²SCAN+D4", "calculation": "the dielectric response", "caution": "Some of these results are doubtful; see the notes after them.", "values": {"electronic permittivity": 17.4}, "minus_measured": {"electronic permittivity": -5.6}, "vCPU_hours": 0.24, "longest_run": "r²SCAN DFPT permittivity and Born charges with their ground state (2 atoms, 9×9×9 k-mesh, 12×12×12 k-mesh for the field's response in a reduced basis): 52 s on 4 vCPUs (Intel Xeon)", "time_is_shared_with": ["r²SCAN+D4"], "notes_on_the_results": {"notes": ["In r²SCAN, whose gaps are usually too narrow, the least direct gap is only 0.62 eV, and spin–orbit coupling is left out, so the index and the figures that follow from it may be far off."]}}, {"method": "r²SCAN+D3", "program": "dft", "structure_from": "r²SCAN+D3", "calculation": "the dielectric response", "values": {"static permittivity": 219, "electronic permittivity": 17.6}, "minus_measured": {"static permittivity": 9, "electronic permittivity": -5.4}, "vCPU_hours": 0.29, "longest_run": "r²SCAN+D3 DFPT Γ-point phonons with their ground state (2 atoms, 14×14×14 k-mesh): 53 s on 16 vCPUs (Intel Xeon)", "notes_on_the_results": {"notes": ["In r²SCAN+D3, whose gaps are usually too narrow, the least direct gap is only 0.60 eV, and spin–orbit coupling is left out, so the index and the figures that follow from it may be far off."]}}, {"method": "r²SCAN+D4", "program": "dft", "structure_from": "r²SCAN+D4", "calculation": "the dielectric response", "caution": "Some of these results are doubtful; see the notes after them.", "values": {"static permittivity": 259}, "minus_measured": {"static permittivity": 49}, "vCPU_hours": 0.24, "longest_run": "r²SCAN DFPT permittivity and Born charges with their ground state (2 atoms, 9×9×9 k-mesh, 12×12×12 k-mesh for the field's response in a reduced basis): 52 s on 4 vCPUs (Intel Xeon)", "time_is_shared_with": ["r²SCAN"], "notes_on_the_results": {"notes": ["In r²SCAN, whose gaps are usually too narrow, the least direct gap is only 0.62 eV, and spin–orbit coupling is left out, so the index and the figures that follow from it may be far off."]}}, {"method": "r²SCAN+rVV10", "program": "dft", "structure_from": "r²SCAN+rVV10", "calculation": "the dielectric response", "caution": "Some of these results are doubtful; see the notes after them.", "values": {"static permittivity": 198}, "minus_measured": {"static permittivity": -12}, "vCPU_hours": 0.23, "longest_run": "r²SCAN DFPT permittivity and Born charges with their ground state (2 atoms, 9×9×9 k-mesh, 12×12×12 non-uniform k-mesh for the field's response in a reduced basis): 42 s on 4 vCPUs (Intel Xeon)", "time_is_shared_with": ["r²SCAN"], "notes_on_the_results": {"notes": ["In r²SCAN, whose gaps are usually too narrow, the least direct gap is only 0.57 eV, and spin–orbit coupling is left out, so the index and the figures that follow from it may be far off."]}}, {"method": "r²SCAN+rVV10 with independent particles and r²SCAN+rVV10's gap", "program": "dft", "structure_from": "r²SCAN+rVV10", "calculation": "an absorption spectrum", "values": {"electronic permittivity": 17.7}, "minus_measured": {"electronic permittivity": -5.3}, "vCPU_hours": 0.013, "longest_run": "r²SCAN+rVV10 single point with independent-particle optics (2 atoms, 8×8×8 k-mesh, 12 empty bands): 9 s on 4 vCPUs (Intel Xeon)"}, {"method": "r²SCAN, on the structure from r²SCAN+rVV10", "program": "dft", "structure_from": "r²SCAN+rVV10", "calculation": "the electrons' response", "values": {"electronic permittivity": 17.6}, "minus_measured": {"electronic permittivity": -5.4}, "vCPU_hours": 0.049, "longest_run": "r²SCAN DFPT permittivity and Born charges with their ground state (2 atoms, 9×9×9 k-mesh, 12×12×12 non-uniform k-mesh for the field's response in a reduced basis): 42 s on 4 vCPUs (Intel Xeon)"}], "hybrid functionals": [{"method": "B3LYP", "program": "dft", "structure_from": "B3LYP", "calculation": "the dielectric response", "caution": "Some of these results are doubtful; see the notes after them.", "values": {"electronic permittivity": 14.6}, "minus_measured": {"electronic permittivity": -8.4}, "vCPU_hours": 0.52, "longest_run": "B3LYP DFPT permittivity and Born charges with their ground state (2 atoms, 8×8×8 k-mesh): 40 s on 16 vCPUs (Intel Xeon)", "notes_on_the_results": {"notes": ["The static permittivity is too unsure to count as a result.", "A vibration at Γ is imaginary, at 44i cm⁻¹, so in B3LYP the crystal would distort, unless zero-point motion or heat holds it."]}}, {"method": "HSE06", "program": "dft", "structure_from": "HSE06", "calculation": "the dielectric response", "caution": "Some of these results are doubtful; see the notes after them.", "values": {"electronic permittivity": 16.2}, "minus_measured": {"electronic permittivity": -6.8}, "vCPU_hours": 0.78, "longest_run": "HSE06 DFPT Γ-point phonons with their ground state (2 atoms, 9×9×9 k-mesh): 53 s on 32 vCPUs (AMD EPYC)", "notes_on_the_results": {"notes": ["The static permittivity is too unsure to count as a result. It rests on a polar vibration so soft, at 29 cm⁻¹, that a small error in the forces would change it by more than a fifth."]}}, {"method": "HSE06+D3", "program": "dft", "structure_from": "HSE06+D3", "calculation": "the dielectric response", "values": {"static permittivity": 130, "electronic permittivity": 17.8}, "minus_measured": {"static permittivity": -80, "electronic permittivity": -5.2}, "vCPU_hours": 0.56, "longest_run": "HSE06+D3 DFPT Γ-point phonons with their ground state (2 atoms, 9×9×9 k-mesh): 45 s on 32 vCPUs (AMD EPYC)"}, {"method": "HSE06, on the structure from r²SCAN+rVV10", "program": "dft", "structure_from": "r²SCAN+rVV10", "calculation": "the electrons' response", "values": {"electronic permittivity": 16.6}, "minus_measured": {"electronic permittivity": -6.4}, "vCPU_hours": 0.2, "longest_run": "HSE06 DFPT permittivity and Born charges with their ground state (2 atoms, 5×5×5 k-mesh, 8×8×8 non-uniform k-mesh for the field's response in a reduced basis, 3×3×3 k-mesh for the exact exchange in that response): 39 s on 16 vCPUs (Intel Xeon)"}, {"method": "HSEsol", "program": "dft", "structure_from": "HSEsol", "calculation": "the dielectric response", "values": {"static permittivity": 226, "electronic permittivity": 18.1}, "minus_measured": {"static permittivity": 16, "electronic permittivity": -4.9}, "vCPU_hours": 0.55, "longest_run": "HSEsol DFPT permittivity and Born charges with their ground state (2 atoms, 5×5×5 k-mesh, 8×8×8 non-uniform k-mesh for the field's response in a reduced basis, 3×3×3 k-mesh for the exact exchange in that response): 45 s on 16 vCPUs (Intel Xeon)"}, {"method": "PBE0", "program": "dft", "structure_from": "PBE0", "calculation": "the dielectric response", "caution": "Some of these results are doubtful; see the notes after them.", "values": {"electronic permittivity": 15.5}, "minus_measured": {"electronic permittivity": -7.5}, "vCPU_hours": 1.2, "longest_run": "PBE0 DFPT permittivity and Born charges with their ground state (2 atoms, 8×8×8 k-mesh): 1.8 min on 16 vCPUs (Intel Xeon)", "notes_on_the_results": {"notes": ["The static permittivity is too unsure to count as a result. It rests on a polar vibration so soft, at 22 cm⁻¹, that a small error in the forces would change it by more than a fifth."]}}, {"method": "r²SCAN+rVV10 with independent particles and HSE06's gap", "program": "dft", "structure_from": "r²SCAN+rVV10", "calculation": "an absorption spectrum", "values": {"electronic permittivity": 16.8}, "minus_measured": {"electronic permittivity": -6.2}, "vCPU_hours": 0.032, "longest_run": "r²SCAN+rVV10 single point with independent-particle optics (2 atoms, 8×8×8 k-mesh, 12 empty bands): 10 s on 4 vCPUs (Intel Xeon)"}, {"method": "r²SCAN0", "program": "dft", "structure_from": "r²SCAN0", "calculation": "the dielectric response", "caution": "Some of these results are doubtful; see the notes after them.", "values": {"electronic permittivity": 14.5}, "minus_measured": {"electronic permittivity": -8.5}, "vCPU_hours": 1.1, "longest_run": "r²SCAN0 DFPT Γ-point phonons with their ground state (2 atoms, 9×9×9 k-mesh): 83 s on 32 vCPUs (Intel Xeon)", "notes_on_the_results": {"notes": ["The static permittivity is too unsure to count as a result. A polar vibration, at 11i cm⁻¹, is too near zero to tell whether the crystal would distort, since for such a vibration a real frequency under 20 cm⁻¹ can't be told from an imaginary one."]}}, {"method": "r²SCANh", "program": "dft", "structure_from": "r²SCANh", "calculation": "the dielectric response", "caution": "Some of these results are doubtful; see the notes after them.", "values": {"electronic permittivity": 15.8}, "minus_measured": {"electronic permittivity": -7.2}, "vCPU_hours": 0.73, "longest_run": "r²SCAN DFPT permittivity and Born charges with their ground state (2 atoms, 9×9×9 k-mesh, 12×12×12 k-mesh for the field's response in a reduced basis, 16×16×16 k-mesh for the sum of the electric susceptibility): 57 s on 4 vCPUs (Intel Xeon)", "notes_on_the_results": {"notes": ["The static permittivity is too unsure to count as a result. It rests on a polar vibration so soft, at 22 cm⁻¹, that a small error in the forces would change it by more than a fifth."]}}], "GW and the Bethe–Salpeter equation": [{"method": "r²SCAN+rVV10 with independent particles and G₀W₀'s gap", "program": "dft", "structure_from": "r²SCAN+rVV10", "calculation": "an absorption spectrum", "values": {"electronic permittivity": 16.0}, "minus_measured": {"electronic permittivity": -7.0}, "vCPU_hours": 0.41, "longest_run": "G₀W₀@r²SCAN quasiparticle energies with their ground state (2 atoms, 2×2×2 k-mesh, 1,951 bands, 600 eV screening cutoff): 3.2 min on 4 vCPUs (Intel Xeon)"}]}, "without_a_value": [{"methods": ["a repeat of the dielectric response, on r²SCAN+rVV10", "an absorption spectrum with spin–orbit coupling"], "why": "It ran, and gave no value of this that we count."}, {"methods": ["the dielectric response, on LDA"], "why": "Our set-up doesn't run it: A permittivity needs an insulator, and this crystal has no gap, or almost none. That goes by its ground state in LDA, and not by the real crystal."}, {"methods": ["the dielectric response, on PBEsol"], "why": "It ran, and gave no value of this that we count. Its report says: This tool's values are printed only as calculated, and are too unsure to count as results. In PBEsol the least direct gap is only 0.16 eV, which is under the limit that we set for relying on the response to a field."}], "notes_on_the_results": {"notes_on_several_methods": [{"methods": ["B3LYP", "PBE0", "r²SCAN0", "r²SCANh"], "note": "The field's k-mesh was a little too coarse. So the response is corrected by two thirds of the change that r²SCAN shows from that mesh to a converged one, since HSE06's electronic permittivity changed by about that share in our tests."}]}}